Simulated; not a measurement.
{"formula": "NaNiO2", "space_group": "C2/m", "property": "cell", "units": {"volume": "Å³ per atom", "a": "Å", "b": "Å", "c": "Å", "β": "degrees"}, "notes": ["The measured volume is a single paper's, mostly at room temperature, and other papers' can differ from it by 1 or 2%.", "A calculated cell leaves out zero-point and thermal expansion, unless its method names them.", "The starting structure is a measured one from the Crystallography Open Database, with 4 atoms in the primitive cell.", "The ground states with a U are in r²SCAN+U (U = 2.4 eV on Ni) and PBE+U (U = 6.2 eV on Ni).", "Each ground state has the lowest of a few collinear magnetic orders, which needn't be the real crystal's.", "The measured cell has been carried to the calculated one's setting, which needn't be its paper's.", "A method without structure_from relaxed the crystal itself. Its time sums all of its runs on this crystal, with any search of magnetic orders. A method with structure_from starts from that ground state, whose runs its time leaves out, and so does one with relaxed_again_from, which then relaxes the crystal by its own method. Runs on elements and free atoms, which many crystals share, are mostly left out too. Machines differ, so like runs' times can differ severalfold. K-points are counted before symmetry."], "notes_on_several_methods": [{"methods": ["LDA", "AM05", "PBEsol", "optB86b-vdW", "optB88-vdW", "PBE+D3", "rev-vdW-DF2", "revPBE+D3", "rVV10", "vdW-DF-cx", "vdW-DF3-opt2", "revTPSS"], "note": "The ground state's runs didn't search the filling of the open d or f shell, so a state of lower energy, perhaps with a gap, may have been missed."}], "measured": [{"quantity": "volume", "value": 9.98, "conditions": "at an unlisted temperature", "source": "Dyer et al., Journal of the American Chemical Society 76, 1499, 1954; COD 4124638"}, {"quantity": "a", "value": 5.33, "conditions": "at an unlisted temperature", "source": "Dyer et al., Journal of the American Chemical Society 76, 1499, 1954; COD 4124638"}, {"quantity": "b", "value": 2.86, "conditions": "at an unlisted temperature", "source": "Dyer et al., Journal of the American Chemical Society 76, 1499, 1954; COD 4124638"}, {"quantity": "c", "value": 5.59, "conditions": "at an unlisted temperature", "source": "Dyer et al., Journal of the American Chemical Society 76, 1499, 1954; COD 4124638"}, {"quantity": "β", "value": 110.5, "conditions": "at an unlisted temperature", "source": "Dyer et al., Journal of the American Chemical Society 76, 1499, 1954; COD 4124638"}], "calculated": {"the local density approximation": [{"method": "LDA", "program": "our DFT code", "values": {"volume": 9.34, "a": 5.303, "b": 2.789, "c": 5.416, "β": 111.05}, "minus_measured": {"volume": -0.64, "a": -0.027, "b": -0.071, "c": -0.174, "β": 0.55}, "volume_above_measured_percent": -6.4, "magnetic_order": "antiferromagnetic", "vCPU_hours": 1.6, "longest_run": "Our DFT code, LDA single point with band energies (16 atoms, 1,728 k-points, bands at 418 k-points, spin-polarised): 80 s on 16 vCPUs (Intel Xeon)"}], "GGAs": [{"method": "AM05", "program": "VASP 6.6.1", "values": {"volume": 9.9, "a": 5.424, "b": 2.82, "c": 5.558, "β": 111.26}, "minus_measured": {"volume": -0.08, "a": 0.094, "b": -0.04, "c": -0.032, "β": 0.76}, "volume_above_measured_percent": -0.7, "magnetic_order": "antiferromagnetic, undecided"}, {"method": "BLYP", "program": "our DFT code", "values": {"volume": 10.6, "a": 5.589, "b": 2.878, "c": 5.687, "β": 112.1}, "minus_measured": {"volume": 0.62, "a": 0.259, "b": 0.018, "c": 0.097, "β": 1.6}, "volume_above_measured_percent": 6.2, "magnetic_order": "antiferromagnetic, undecided", "vCPU_hours": 0.25, "longest_run": "Our DFT code, BLYP single point with band energies (8 atoms, 507 k-points, bands at 411 k-points, spin-polarised): 16 s on 16 vCPUs (AMD EPYC)"}, {"method": "PBE", "program": "our DFT code", "values": {"volume": 10.24, "a": 5.479, "b": 2.857, "c": 5.621, "β": 111.37}, "minus_measured": {"volume": 0.26, "a": 0.149, "b": -0.003, "c": 0.031, "β": 0.87}, "volume_above_measured_percent": 2.7, "magnetic_order": "antiferromagnetic", "vCPU_hours": 0.95, "longest_run": "Our DFT code, PBE single point with band energies (8 atoms, 2,880 k-points, bands at 416 k-points, spin-polarised): 46 s on 16 vCPUs (Intel Xeon)"}, {"method": "PBEsol", "program": "our DFT code", "values": {"volume": 9.78, "a": 5.38, "b": 2.821, "c": 5.524, "β": 111.01}, "minus_measured": {"volume": -0.2, "a": 0.05, "b": -0.039, "c": -0.066, "β": 0.51}, "volume_above_measured_percent": -2.0, "magnetic_order": "antiferromagnetic", "vCPU_hours": 1.6, "longest_run": "Our DFT code, PBEsol relaxation (4 atoms, 5,760 k-points, spin-polarised, 5 steps): 85 s on 16 vCPUs (AMD EPYC)"}, {"method": "revPBE", "program": "our DFT code", "values": {"volume": 10.61, "a": 5.569, "b": 2.873, "c": 5.706, "β": 111.67}, "minus_measured": {"volume": 0.63, "a": 0.239, "b": 0.013, "c": 0.116, "β": 1.17}, "volume_above_measured_percent": 6.3, "magnetic_order": "antiferromagnetic, undecided", "vCPU_hours": 0.3, "longest_run": "Our DFT code, revPBE single point with band energies (8 atoms, 507 k-points, bands at 416 k-points, spin-polarised): 16 s on 16 vCPUs (AMD EPYC)"}, {"method": "RPBE", "program": "our DFT code", "values": {"volume": 10.72, "a": 5.601, "b": 2.878, "c": 5.73, "β": 111.8}, "minus_measured": {"volume": 0.74, "a": 0.271, "b": 0.018, "c": 0.14, "β": 1.3}, "volume_above_measured_percent": 7.5, "magnetic_order": "antiferromagnetic, undecided", "vCPU_hours": 0.27, "longest_run": "Our DFT code, RPBE single point (16 atoms, 96 k-points, spin-polarised, light settings): 11 s on 4 vCPUs (AMD EPYC)"}, {"method": "PBEsol, at 300 K with vibrations, on the crystal relaxed again in that", "program": "Our DFT code; the learned potential PET-OMat", "relaxed_again_from": "r²SCAN+U", "calculation": "quasi-harmonic phonons", "magnetic_order_of_its_ground_state": "antiferromagnetic", "notes": ["Learned potentials only chose its wavevectors and screened its stability."], "values": {"volume": 9.89}, "details": {"volume": "and 9.77 without them"}, "minus_measured": {"volume": -0.09}, "vCPU_hours": 37, "longest_run": "Our DFT code, PBEsol single point (24 atoms, 140 k-points, spin-polarised): 2.4 min on 16 vCPUs (Intel Xeon)"}], "GGAs with dispersion forces": [{"method": "BEEF-vdW", "program": "VASP 6.6.1", "values": {"volume": 10.42, "a": 5.524, "b": 2.873, "c": 5.652, "β": 111.69}, "minus_measured": {"volume": 0.44, "a": 0.194, "b": 0.013, "c": 0.062, "β": 1.19}, "volume_above_measured_percent": 4.4, "magnetic_order": "ferromagnetic, undecided"}, {"method": "optB86b-vdW", "program": "VASP 6.6.1", "values": {"volume": 9.94, "a": 5.403, "b": 2.844, "c": 5.546, "β": 111.05}, "minus_measured": {"volume": -0.04, "a": 0.073, "b": -0.016, "c": -0.044, "β": 0.55}, "volume_above_measured_percent": -0.4, "magnetic_order": "ferromagnetic, undecided"}, {"method": "optB88-vdW", "program": "VASP 6.6.1", "values": {"volume": 10.03, "a": 5.424, "b": 2.853, "c": 5.558, "β": 111.2}, "minus_measured": {"volume": 0.05, "a": 0.094, "b": -0.007, "c": -0.032, "β": 0.7}, "volume_above_measured_percent": 0.5, "magnetic_order": "ferromagnetic, undecided"}, {"method": "PBE+D3", "program": "our DFT code", "values": {"volume": 9.9, "a": 5.392, "b": 2.842, "c": 5.535, "β": 111.02}, "minus_measured": {"volume": -0.08, "a": 0.062, "b": -0.018, "c": -0.055, "β": 0.52}, "volume_above_measured_percent": -0.8, "magnetic_order": "antiferromagnetic, undecided", "vCPU_hours": 0.91, "longest_run": "Our DFT code, PBE+D3 relaxation (4 atoms, 5,184 k-points, spin-polarised, 6 steps): 32 s on 16 vCPUs (Intel Xeon)"}, {"method": "rev-vdW-DF2", "program": "VASP 6.6.1", "values": {"volume": 9.98, "a": 5.415, "b": 2.846, "c": 5.552, "β": 111.14}, "minus_measured": {"volume": 0.0, "a": 0.085, "b": -0.014, "c": -0.038, "β": 0.64}, "volume_above_measured_percent": 0.0, "magnetic_order": "ferromagnetic, undecided"}, {"method": "revPBE+D3", "program": "our DFT code", "values": {"volume": 9.9, "a": 5.383, "b": 2.842, "c": 5.538, "β": 110.83}, "minus_measured": {"volume": -0.08, "a": 0.053, "b": -0.018, "c": -0.052, "β": 0.33}, "volume_above_measured_percent": -0.8, "magnetic_order": "antiferromagnetic, undecided", "vCPU_hours": 1.0, "longest_run": "Our DFT code, revPBE+D3 relaxation (4 atoms, 5,760 k-points, spin-polarised, 3 steps): 46 s on 16 vCPUs (AMD EPYC)"}, {"method": "rVV10", "program": "VASP 6.6.1", "values": {"volume": 10.23, "a": 5.462, "b": 2.88, "c": 5.585, "β": 111.26}, "minus_measured": {"volume": 0.25, "a": 0.132, "b": 0.02, "c": -0.005, "β": 0.76}, "volume_above_measured_percent": 2.6, "magnetic_order": "ferromagnetic, undecided"}, {"method": "vdW-DF-cx", "program": "VASP 6.6.1", "values": {"volume": 9.92, "a": 5.389, "b": 2.837, "c": 5.552, "β": 110.86}, "minus_measured": {"volume": -0.06, "a": 0.059, "b": -0.023, "c": -0.038, "β": 0.36}, "volume_above_measured_percent": -0.6, "magnetic_order": "ferromagnetic, undecided"}, {"method": "vdW-DF2", "program": "VASP 6.6.1", "values": {"volume": 10.7, "a": 5.584, "b": 2.911, "c": 5.673, "β": 111.9}, "minus_measured": {"volume": 0.72, "a": 0.254, "b": 0.051, "c": 0.083, "β": 1.4}, "volume_above_measured_percent": 7.2, "magnetic_order": "ferromagnetic, undecided"}, {"method": "vdW-DF3-opt2", "program": "VASP 6.6.1", "values": {"volume": 9.91, "a": 5.399, "b": 2.843, "c": 5.536, "β": 111.11}, "minus_measured": {"volume": -0.07, "a": 0.069, "b": -0.017, "c": -0.054, "β": 0.61}, "volume_above_measured_percent": -0.7, "magnetic_order": "ferromagnetic, undecided"}], "meta-GGAs": [{"method": "LAK", "program": "VASP 6.6.1", "values": {"volume": 9.99, "a": 5.4, "b": 2.848, "c": 5.579, "β": 111.38}, "minus_measured": {"volume": 0.01, "a": 0.07, "b": -0.012, "c": -0.011, "β": 0.88}, "volume_above_measured_percent": 0.1, "magnetic_order": "ferromagnetic, undecided"}, {"method": "MS2", "program": "VASP 6.6.1", "values": {"volume": 9.75, "a": 5.329, "b": 2.816, "c": 5.56, "β": 110.86}, "minus_measured": {"volume": -0.23, "a": -0.001, "b": -0.044, "c": -0.03, "β": 0.36}, "volume_above_measured_percent": -2.3, "magnetic_order": "ferromagnetic, undecided"}, {"method": "revTPSS", "program": "VASP 6.6.1", "values": {"volume": 9.92, "a": 5.353, "b": 2.843, "c": 5.572, "β": 110.58}, "minus_measured": {"volume": -0.06, "a": 0.023, "b": -0.017, "c": -0.018, "β": 0.08}, "volume_above_measured_percent": -0.5, "magnetic_order": "ferromagnetic, undecided"}, {"method": "r²SCAN", "program": "our DFT code", "values": {"volume": 9.77, "a": 5.335, "b": 2.823, "c": 5.553, "β": 110.85}, "minus_measured": {"volume": -0.21, "a": 0.005, "b": -0.037, "c": -0.037, "β": 0.35}, "volume_above_measured_percent": -2.1, "magnetic_order": "ferromagnetic, undecided", "vCPU_hours": 0.47, "longest_run": "Our DFT code, r²SCAN single point (16 atoms, 96 k-points, spin-polarised, light settings): 17 s on 4 vCPUs (Intel Xeon)"}, {"method": "r²SCAN", "program": "VASP 6.6.1", "values": {"volume": 9.75, "a": 5.332, "b": 2.826, "c": 5.544, "β": 110.92}, "minus_measured": {"volume": -0.23, "a": 0.002, "b": -0.034, "c": -0.046, "β": 0.42}, "volume_above_measured_percent": -2.2, "magnetic_order": "ferromagnetic, undecided"}, {"method": "r²SCAN+D3", "program": "our DFT code", "values": {"volume": 9.63, "a": 5.305, "b": 2.815, "c": 5.516, "β": 110.76}, "minus_measured": {"volume": -0.35, "a": -0.025, "b": -0.045, "c": -0.074, "β": 0.26}, "volume_above_measured_percent": -3.5, "magnetic_order": "ferromagnetic, undecided", "vCPU_hours": 0.68, "longest_run": "Our DFT code, r²SCAN+D3 relaxation (16 atoms, 288 k-points, spin-polarised, 5 steps): 36 s on 16 vCPUs (AMD EPYC)"}, {"method": "r²SCAN+D4", "program": "our DFT code", "values": {"volume": 9.69, "a": 5.32, "b": 2.818, "c": 5.532, "β": 110.84}, "minus_measured": {"volume": -0.29, "a": -0.01, "b": -0.042, "c": -0.058, "β": 0.34}, "volume_above_measured_percent": -2.9, "magnetic_order": "ferromagnetic, undecided", "vCPU_hours": 0.57, "longest_run": "Our DFT code, r²SCAN+D4 single point (16 atoms, 288 k-points, spin-polarised): 23 s on 16 vCPUs (Intel Xeon)"}, {"method": "r²SCAN+rVV10", "program": "our DFT code", "values": {"volume": 9.66, "a": 5.309, "b": 2.817, "c": 5.523, "β": 110.76}, "minus_measured": {"volume": -0.32, "a": -0.021, "b": -0.043, "c": -0.067, "β": 0.26}, "volume_above_measured_percent": -3.2, "magnetic_order": "ferromagnetic, undecided", "vCPU_hours": 0.72, "longest_run": "Our DFT code, r²SCAN+rVV10 relaxation (16 atoms, 288 k-points, spin-polarised, 5 steps): 33 s on 16 vCPUs (Intel Xeon)"}], "functionals with a Hubbard U": [{"method": "PBE+U", "program": "our DFT code", "values": {"volume": 10.49, "a": 5.46, "b": 2.91, "c": 5.67, "β": 111.26}, "minus_measured": {"volume": 0.51, "a": 0.13, "b": 0.05, "c": 0.08, "β": 0.76}, "volume_above_measured_percent": 5.2, "magnetic_order": "antiferromagnetic", "vCPU_hours": 0.94, "longest_run": "Our DFT code, PBE+U relaxation (8 atoms, 2,592 k-points, spin-polarised, 6 steps): 36 s on 16 vCPUs (AMD EPYC)"}, {"method": "r²SCAN+U", "program": "our DFT code", "values": {"volume": 9.83, "a": 5.338, "b": 2.831, "c": 5.572, "β": 110.92}, "minus_measured": {"volume": -0.15, "a": 0.008, "b": -0.029, "c": -0.018, "β": 0.42}, "volume_above_measured_percent": -1.4, "magnetic_order": "antiferromagnetic", "vCPU_hours": 0.43, "longest_run": "Our DFT code, r²SCAN+U single point (4 atoms, 1,152 k-points, spin-polarised): 19 s on 4 vCPUs (Intel Xeon)"}, {"method": "r²SCAN+U, at 300 K with vibrations", "program": "Our DFT code; the learned potential PET-OMat", "structure_from": "r²SCAN+U", "calculation": "quasi-harmonic phonons", "magnetic_order_of_its_ground_state": "antiferromagnetic", "notes": ["Learned potentials only chose its wavevectors and screened its stability."], "values": {"volume": 10.01}, "details": {"volume": "and 9.83 without them"}, "minus_measured": {"volume": 0.03}, "vCPU_hours": 48, "longest_run": "Our DFT code, r²SCAN+U single point (24 atoms, 256 k-points, spin-polarised): 4.4 min on 16 vCPUs (AMD EPYC)"}], "hybrid functionals": [{"method": "B3LYP", "program": "our DFT code", "values": {"volume": 10.06, "a": 5.417, "b": 2.833, "c": 5.632, "β": 111.38}, "minus_measured": {"volume": 0.08, "a": 0.087, "b": -0.027, "c": 0.042, "β": 0.88}, "volume_above_measured_percent": 0.9, "magnetic_order": "ferromagnetic, undecided", "vCPU_hours": 2.7, "longest_run": "Our DFT code, B3LYP single point (16 atoms, 64 k-points, spin-polarised): 3.8 min on 16 vCPUs (AMD EPYC)"}, {"method": "HSE06", "program": "our DFT code", "values": {"volume": 9.79, "a": 5.344, "b": 2.805, "c": 5.593, "β": 110.97}, "minus_measured": {"volume": -0.19, "a": 0.014, "b": -0.055, "c": 0.003, "β": 0.47}, "volume_above_measured_percent": -1.9, "magnetic_order": "antiferromagnetic", "vCPU_hours": 3.6, "longest_run": "Our DFT code, HSE06 relaxation (16 atoms, 64 k-points, spin-polarised, 6 steps): 3.2 min on 16 vCPUs (AMD EPYC)"}, {"method": "HSE06+D3", "program": "our DFT code", "values": {"volume": 9.43, "a": 5.264, "b": 2.785, "c": 5.5, "β": 110.73}, "minus_measured": {"volume": -0.55, "a": -0.066, "b": -0.075, "c": -0.09, "β": 0.23}, "volume_above_measured_percent": -5.5, "magnetic_order": "antiferromagnetic, undecided", "vCPU_hours": 3.4, "longest_run": "Our DFT code, HSE06+D3 single point (16 atoms, 64 k-points, spin-polarised): 4.1 min on 16 vCPUs (AMD EPYC)"}, {"method": "HSEsol", "program": "our DFT code", "values": {"volume": 9.48, "a": 5.268, "b": 2.783, "c": 5.53, "β": 110.72}, "minus_measured": {"volume": -0.5, "a": -0.062, "b": -0.077, "c": -0.06, "β": 0.22}, "volume_above_measured_percent": -5.0, "magnetic_order": "ferromagnetic, undecided", "vCPU_hours": 8.4, "longest_run": "Our DFT code, HSEsol relaxation (16 atoms, 64 k-points, spin-polarised, 5 steps): 12 min on 16 vCPUs (AMD EPYC)"}, {"method": "PBE0", "program": "our DFT code", "values": {"volume": 9.78, "a": 5.342, "b": 2.805, "c": 5.591, "β": 110.96}, "minus_measured": {"volume": -0.2, "a": 0.012, "b": -0.055, "c": 0.001, "β": 0.46}, "volume_above_measured_percent": -2.0, "magnetic_order": "antiferromagnetic, undecided", "vCPU_hours": 3.8, "longest_run": "Our DFT code, PBE0 single point (16 atoms, 64 k-points, spin-polarised): 5.0 min on 16 vCPUs (Intel Xeon)"}, {"method": "r²SCAN0", "program": "our DFT code", "values": {"volume": 9.57, "a": 5.297, "b": 2.789, "c": 5.55, "β": 110.93}, "minus_measured": {"volume": -0.41, "a": -0.033, "b": -0.071, "c": -0.04, "β": 0.43}, "volume_above_measured_percent": -4.0, "magnetic_order": "antiferromagnetic", "vCPU_hours": 3.4, "longest_run": "Our DFT code, r²SCAN0 single point (16 atoms, 64 k-points, spin-polarised): 2.5 min on 16 vCPUs (AMD EPYC)"}, {"method": "r²SCANh", "program": "our DFT code", "values": {"volume": 9.68, "a": 5.318, "b": 2.807, "c": 5.553, "β": 110.87}, "minus_measured": {"volume": -0.3, "a": -0.012, "b": -0.053, "c": -0.037, "β": 0.37}, "volume_above_measured_percent": -3.0, "magnetic_order": "antiferromagnetic", "vCPU_hours": 4.5, "longest_run": "Our DFT code, r²SCANh single point (16 atoms, 64 k-points, spin-polarised): 5.5 min on 16 vCPUs (AMD EPYC)"}]}, "without_a_value": [{"methods": ["SCAN in VASP"], "why": "Our set-up doesn't run it."}, {"methods": ["OFR2 in VASP"], "why": "Our set-up doesn't run it."}, {"methods": ["AFQMC on the volume"], "why": "Our set-up doesn't run it: As it's set up here, AFQMC walks closed shells at one k-point, so it takes only an insulator without moments, and this crystal isn't one."}]}